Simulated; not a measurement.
{"formula": "IrGe", "space_group": "Pnma", "property": "cell", "units": {"volume": "Å³ per atom", "a": "Å", "b": "Å", "c": "Å"}, "notes": ["The measured volume is a single paper's, mostly at room temperature, and other papers' can differ from it by 1 or 2%.", "A calculated cell leaves out zero-point and thermal expansion, unless its method names them.", "The starting structure is a measured one from the Crystallography Open Database, with 8 atoms in the primitive cell.", "A method without structure_from relaxed the crystal itself. Its time sums all of its runs on this crystal, with any search of magnetic orders. A method with structure_from starts from that ground state, whose runs its time leaves out, and so does one with relaxed_again_from, which then relaxes the crystal by its own method. Runs on elements and free atoms, which many crystals share, are mostly left out too. Machines differ, so like runs' times can differ severalfold. K-points are counted before symmetry."], "measured": [{"quantity": "volume", "value": 15.38, "conditions": "at an unlisted temperature", "source": "Wyckoff, Crystal Structures, volume 1, 1963; COD 9008933"}, {"quantity": "a", "value": 5.611, "conditions": "at an unlisted temperature", "source": "Wyckoff, Crystal Structures, volume 1, 1963; COD 9008933"}, {"quantity": "b", "value": 3.49, "conditions": "at an unlisted temperature", "source": "Wyckoff, Crystal Structures, volume 1, 1963; COD 9008933"}, {"quantity": "c", "value": 6.281, "conditions": "at an unlisted temperature", "source": "Wyckoff, Crystal Structures, volume 1, 1963; COD 9008933"}], "calculated": {"learned potentials": [{"method": "MACE-MPA-0 (a learned potential that was trained on PBE), at its own relaxed structure and not DFT's", "program": "UPET 0.3.1; MACE 0.3.16; ASE 3.30", "calculation": "a look by learned potentials", "values": {"volume": 15.93}, "minus_measured": {"volume": 0.55}, "vCPU_hours": 0.23, "longest_run": "The learned potentials MACE-MPA-0, PET-MAD, PET-OMat and PET-OMATPES, relaxation in each (8 atoms): 37 s on 4 vCPUs (AMD EPYC)", "time_is_shared_with": ["PET-MAD", "PET-OMATPES", "PET-OMat"]}, {"method": "PET-MAD (a learned potential that was trained on r²SCAN), at its own relaxed structure and not DFT's", "program": "UPET 0.3.1; MACE 0.3.16; ASE 3.30", "calculation": "a look by learned potentials", "values": {"volume": 15.71}, "minus_measured": {"volume": 0.33}, "vCPU_hours": 0.23, "longest_run": "The learned potentials MACE-MPA-0, PET-MAD, PET-OMat and PET-OMATPES, relaxation in each (8 atoms): 37 s on 4 vCPUs (AMD EPYC)", "time_is_shared_with": ["PET-OMATPES", "PET-OMat", "MACE-MPA-0"]}, {"method": "PET-OMat (a learned potential that was trained on PBE), at its own relaxed structure and not DFT's", "program": "UPET 0.3.1; MACE 0.3.16; ASE 3.30", "calculation": "a look by learned potentials", "values": {"volume": 16.01}, "minus_measured": {"volume": 0.63}, "vCPU_hours": 0.23, "longest_run": "The learned potentials MACE-MPA-0, PET-MAD, PET-OMat and PET-OMATPES, relaxation in each (8 atoms): 37 s on 4 vCPUs (AMD EPYC)", "time_is_shared_with": ["PET-MAD", "PET-OMATPES", "MACE-MPA-0"]}, {"method": "PET-OMATPES (a learned potential that was trained on r²SCAN), at its own relaxed structure and not DFT's", "program": "UPET 0.3.1; MACE 0.3.16; ASE 3.30", "calculation": "a look by learned potentials", "values": {"volume": 15.65}, "minus_measured": {"volume": 0.27}, "vCPU_hours": 0.23, "longest_run": "The learned potentials MACE-MPA-0, PET-MAD, PET-OMat and PET-OMATPES, relaxation in each (8 atoms): 37 s on 4 vCPUs (AMD EPYC)", "time_is_shared_with": ["PET-MAD", "PET-OMat", "MACE-MPA-0"]}], "the local density approximation": [{"method": "LDA", "program": "our DFT code", "values": {"volume": 15.15, "a": 5.515, "b": 3.543, "c": 6.202}, "minus_measured": {"volume": -0.23, "a": -0.096, "b": 0.053, "c": -0.079}, "volume_above_measured_percent": -1.5, "vCPU_hours": 0.11, "longest_run": "Our DFT code, LDA relaxation (8 atoms, 320 k-points, 6 steps): 14 s on 4 vCPUs (AMD EPYC)"}], "GGAs": [{"method": "AM05", "program": "VASP 6.6.1", "values": {"volume": 15.3, "a": 5.548, "b": 3.535, "c": 6.242}, "minus_measured": {"volume": -0.08, "a": -0.063, "b": 0.045, "c": -0.039}, "volume_above_measured_percent": -0.5}, {"method": "BLYP", "program": "our DFT code", "values": {"volume": 17.23, "a": 5.649, "b": 3.77, "c": 6.471}, "minus_measured": {"volume": 1.85, "a": 0.038, "b": 0.28, "c": 0.19}, "volume_above_measured_percent": 12.1, "vCPU_hours": 0.082, "longest_run": "Our DFT code, BLYP relaxation (8 atoms, 320 k-points, 8 steps): 18 s on 4 vCPUs (AMD EPYC)"}, {"method": "PBE", "program": "VASP 6.6.1", "values": {"volume": 16.06, "a": 5.597, "b": 3.632, "c": 6.321}, "minus_measured": {"volume": 0.68, "a": -0.014, "b": 0.142, "c": 0.04}, "volume_above_measured_percent": 4.5}, {"method": "PBE", "program": "our DFT code", "values": {"volume": 16.02, "a": 5.607, "b": 3.606, "c": 6.337}, "minus_measured": {"volume": 0.64, "a": -0.004, "b": 0.116, "c": 0.056}, "volume_above_measured_percent": 4.2, "vCPU_hours": 0.073, "longest_run": "Our DFT code, PBE single point with band energies (8 atoms, 360 k-points, bands at 300 k-points): 15 s on 4 vCPUs (AMD EPYC)"}, {"method": "PBEsol", "program": "our DFT code", "values": {"volume": 15.42, "a": 5.556, "b": 3.548, "c": 6.259}, "minus_measured": {"volume": 0.04, "a": -0.055, "b": 0.058, "c": -0.022}, "volume_above_measured_percent": 0.3, "vCPU_hours": 0.08, "longest_run": "Our DFT code, PBEsol single point with band energies (8 atoms, 360 k-points, bands at 307 k-points): 16 s on 4 vCPUs (AMD EPYC)"}, {"method": "PBEsol", "program": "VASP 6.6.1", "values": {"volume": 15.44, "a": 5.545, "b": 3.571, "c": 6.24}, "minus_measured": {"volume": 0.06, "a": -0.066, "b": 0.081, "c": -0.041}, "volume_above_measured_percent": 0.4}, {"method": "revPBE", "program": "our DFT code", "values": {"volume": 16.21, "a": 5.624, "b": 3.624, "c": 6.362}, "minus_measured": {"volume": 0.83, "a": 0.013, "b": 0.134, "c": 0.081}, "volume_above_measured_percent": 5.4, "vCPU_hours": 0.082, "longest_run": "Our DFT code, revPBE relaxation (8 atoms, 320 k-points, 7 steps): 16 s on 4 vCPUs (AMD EPYC)"}, {"method": "RPBE", "program": "our DFT code", "values": {"volume": 16.29, "a": 5.631, "b": 3.631, "c": 6.372}, "minus_measured": {"volume": 0.91, "a": 0.02, "b": 0.141, "c": 0.091}, "volume_above_measured_percent": 5.9, "vCPU_hours": 0.079, "longest_run": "Our DFT code, RPBE relaxation (8 atoms, 320 k-points, 7 steps): 16 s on 4 vCPUs (AMD EPYC)"}], "GGAs with dispersion forces": [{"method": "BEEF-vdW", "program": "VASP 6.6.1", "values": {"volume": 16.21, "a": 5.635, "b": 3.622, "c": 6.352}, "minus_measured": {"volume": 0.83, "a": 0.024, "b": 0.132, "c": 0.071}, "volume_above_measured_percent": 5.4}, {"method": "optB86b-vdW", "program": "VASP 6.6.1", "values": {"volume": 15.76, "a": 5.579, "b": 3.601, "c": 6.276}, "minus_measured": {"volume": 0.38, "a": -0.032, "b": 0.111, "c": -0.005}, "volume_above_measured_percent": 2.5}, {"method": "optB88-vdW", "program": "VASP 6.6.1", "values": {"volume": 16.15, "a": 5.601, "b": 3.649, "c": 6.322}, "minus_measured": {"volume": 0.77, "a": -0.01, "b": 0.159, "c": 0.041}, "volume_above_measured_percent": 5.1}, {"method": "PBE+D3", "program": "our DFT code", "values": {"volume": 15.51, "a": 5.585, "b": 3.537, "c": 6.282}, "minus_measured": {"volume": 0.13, "a": -0.026, "b": 0.047, "c": 0.001}, "volume_above_measured_percent": 0.9, "vCPU_hours": 0.073, "longest_run": "Our DFT code, PBE+D3 single point with band energies (8 atoms, 360 k-points, bands at 307 k-points): 15 s on 4 vCPUs (AMD EPYC)"}, {"method": "rev-vdW-DF2", "program": "VASP 6.6.1", "values": {"volume": 15.82, "a": 5.581, "b": 3.609, "c": 6.284}, "minus_measured": {"volume": 0.44, "a": -0.03, "b": 0.119, "c": 0.003}, "volume_above_measured_percent": 2.9}, {"method": "revPBE+D3", "program": "our DFT code", "values": {"volume": 15.26, "a": 5.585, "b": 3.485, "c": 6.271}, "minus_measured": {"volume": -0.12, "a": -0.026, "b": -0.005, "c": -0.01}, "volume_above_measured_percent": -0.8, "vCPU_hours": 0.073, "longest_run": "Our DFT code, revPBE+D3 relaxation (8 atoms, 320 k-points, 7 steps): 15 s on 4 vCPUs (AMD EPYC)"}, {"method": "rVV10", "program": "VASP 6.6.1", "values": {"volume": 16.64, "a": 5.646, "b": 3.692, "c": 6.387}, "minus_measured": {"volume": 1.26, "a": 0.035, "b": 0.202, "c": 0.106}, "volume_above_measured_percent": 8.3}, {"method": "vdW-DF-cx", "program": "VASP 6.6.1", "values": {"volume": 15.52, "a": 5.562, "b": 3.571, "c": 6.248}, "minus_measured": {"volume": 0.14, "a": -0.049, "b": 0.081, "c": -0.033}, "volume_above_measured_percent": 0.9}, {"method": "vdW-DF2", "program": "VASP 6.6.1", "values": {"volume": 18.0, "a": 5.715, "b": 3.828, "c": 6.582}, "minus_measured": {"volume": 2.62, "a": 0.104, "b": 0.338, "c": 0.301}, "volume_above_measured_percent": 17.1}, {"method": "vdW-DF3-opt2", "program": "VASP 6.6.1", "values": {"volume": 15.78, "a": 5.577, "b": 3.605, "c": 6.279}, "minus_measured": {"volume": 0.4, "a": -0.034, "b": 0.115, "c": -0.002}, "volume_above_measured_percent": 2.6}], "meta-GGAs": [{"method": "LAK", "program": "VASP 6.6.1", "values": {"volume": 16.15, "a": 5.633, "b": 3.609, "c": 6.358}, "minus_measured": {"volume": 0.77, "a": 0.022, "b": 0.119, "c": 0.077}, "volume_above_measured_percent": 5.1}, {"method": "MS2", "program": "VASP 6.6.1", "values": {"volume": 15.24, "a": 5.54, "b": 3.533, "c": 6.23}, "minus_measured": {"volume": -0.14, "a": -0.071, "b": 0.043, "c": -0.051}, "volume_above_measured_percent": -0.9}, {"method": "OFR2", "program": "VASP 6.6.1", "values": {"volume": 15.53, "a": 5.531, "b": 3.601, "c": 6.236}, "minus_measured": {"volume": 0.15, "a": -0.08, "b": 0.111, "c": -0.045}, "volume_above_measured_percent": 1.0}, {"method": "revTPSS", "program": "VASP 6.6.1", "values": {"volume": 15.26, "a": 5.594, "b": 3.47, "c": 6.29}, "minus_measured": {"volume": -0.12, "a": -0.017, "b": -0.02, "c": 0.009}, "volume_above_measured_percent": -0.7}, {"method": "r²SCAN", "program": "our DFT code", "values": {"volume": 15.63, "a": 5.569, "b": 3.577, "c": 6.278}, "minus_measured": {"volume": 0.25, "a": -0.042, "b": 0.087, "c": -0.003}, "volume_above_measured_percent": 1.7, "vCPU_hours": 0.22, "longest_run": "Our DFT code, r²SCAN relaxation (8 atoms, 672 k-points, 6 steps): 67 s on 4 vCPUs (Intel Xeon Platinum 8259CL)"}, {"method": "r²SCAN", "program": "VASP 6.6.1", "values": {"volume": 15.65, "a": 5.565, "b": 3.583, "c": 6.28}, "minus_measured": {"volume": 0.27, "a": -0.046, "b": 0.093, "c": -0.001}, "volume_above_measured_percent": 1.8}, {"method": "r²SCAN", "program": "ABINIT 10.8.3", "values": {"volume": 15.73, "a": 5.572, "b": 3.591, "c": 6.289}, "minus_measured": {"volume": 0.35, "a": -0.039, "b": 0.101, "c": 0.008}, "volume_above_measured_percent": 2.3}, {"method": "r²SCAN+D3", "program": "our DFT code", "values": {"volume": 15.4, "a": 5.563, "b": 3.535, "c": 6.267}, "minus_measured": {"volume": 0.02, "a": -0.048, "b": 0.045, "c": -0.014}, "volume_above_measured_percent": 0.2, "vCPU_hours": 0.15, "longest_run": "Our DFT code, r²SCAN+D3 single point (8 atoms, 672 k-points): 16 s on 4 vCPUs (AMD EPYC)"}, {"method": "r²SCAN+D4", "program": "our DFT code", "values": {"volume": 15.48, "a": 5.561, "b": 3.557, "c": 6.26}, "minus_measured": {"volume": 0.1, "a": -0.05, "b": 0.067, "c": -0.021}, "volume_above_measured_percent": 0.7, "vCPU_hours": 0.15, "longest_run": "Our DFT code, r²SCAN+D4 single point (8 atoms, 672 k-points): 15 s on 4 vCPUs (AMD EPYC)"}, {"method": "r²SCAN+rVV10", "program": "our DFT code", "values": {"volume": 15.45, "a": 5.566, "b": 3.541, "c": 6.273}, "minus_measured": {"volume": 0.07, "a": -0.045, "b": 0.051, "c": -0.008}, "volume_above_measured_percent": 0.5, "vCPU_hours": 0.22, "longest_run": "Our DFT code, r²SCAN+rVV10 single point with density of states (8 atoms, 192 k-points, 1,536-point k-mesh for the density of states): 17 s on 16 vCPUs (Intel Xeon)"}, {"method": "r²SCAN-L", "program": "VASP 6.6.1", "values": {"volume": 16.0, "a": 5.581, "b": 3.642, "c": 6.298}, "minus_measured": {"volume": 0.62, "a": -0.03, "b": 0.152, "c": 0.017}, "volume_above_measured_percent": 4.1}, {"method": "SCAN", "program": "VASP 6.6.1", "values": {"volume": 15.34, "a": 5.502, "b": 3.579, "c": 6.234}, "minus_measured": {"volume": -0.04, "a": -0.109, "b": 0.089, "c": -0.047}, "volume_above_measured_percent": -0.2}], "hybrid functionals": [{"method": "B3LYP", "program": "our DFT code", "values": {"volume": 16.33, "a": 5.642, "b": 3.611, "c": 6.414}, "minus_measured": {"volume": 0.95, "a": 0.031, "b": 0.121, "c": 0.133}, "volume_above_measured_percent": 6.2, "vCPU_hours": 4.5, "longest_run": "Our DFT code, B3LYP relaxation (8 atoms, 108 k-points, 8 steps): 7.3 min on 16 vCPUs (Intel Xeon)"}, {"method": "HSE06", "program": "our DFT code", "values": {"volume": 15.38, "a": 5.601, "b": 3.468, "c": 6.336}, "minus_measured": {"volume": 0.0, "a": -0.01, "b": -0.022, "c": 0.055}, "volume_above_measured_percent": 0.1, "vCPU_hours": 3.2, "longest_run": "Our DFT code, HSE06 relaxation (8 atoms, 108 k-points, 6 steps): 6.2 min on 16 vCPUs (Intel Xeon)"}, {"method": "HSE06", "program": "VASP 6.6.1", "values": {"volume": 15.44, "a": 5.551, "b": 3.599, "c": 6.184}, "minus_measured": {"volume": 0.06, "a": -0.06, "b": 0.109, "c": -0.097}, "volume_above_measured_percent": 0.5}, {"method": "HSE06+D3", "program": "our DFT code", "values": {"volume": 14.73, "a": 5.61, "b": 3.301, "c": 6.363}, "minus_measured": {"volume": -0.65, "a": -0.001, "b": -0.189, "c": 0.082}, "volume_above_measured_percent": -4.2, "vCPU_hours": 4.3, "longest_run": "Our DFT code, HSE06+D3 relaxation (8 atoms, 108 k-points, 13 steps): 10 min on 16 vCPUs (Intel Xeon)"}, {"method": "HSEsol", "program": "our DFT code", "values": {"volume": 15.06, "a": 5.565, "b": 3.443, "c": 6.29}, "minus_measured": {"volume": -0.32, "a": -0.046, "b": -0.047, "c": 0.009}, "volume_above_measured_percent": -2.0, "vCPU_hours": 4.3, "longest_run": "Our DFT code, HSEsol relaxation (8 atoms, 108 k-points, 7 steps): 7.5 min on 16 vCPUs (Intel Xeon)"}, {"method": "PBE0", "program": "our DFT code", "values": {"volume": 15.36, "a": 5.618, "b": 3.436, "c": 6.365}, "minus_measured": {"volume": -0.02, "a": 0.007, "b": -0.054, "c": 0.084}, "volume_above_measured_percent": -0.1, "vCPU_hours": 2.6, "longest_run": "Our DFT code, PBE0 relaxation (8 atoms, 108 k-points, 7 steps): 3.7 min on 16 vCPUs (AMD EPYC)"}, {"method": "r²SCAN0", "program": "our DFT code", "values": {"volume": 15.22, "a": 5.559, "b": 3.5, "c": 6.258}, "minus_measured": {"volume": -0.16, "a": -0.052, "b": 0.01, "c": -0.023}, "volume_above_measured_percent": -1.0, "vCPU_hours": 3.9, "longest_run": "Our DFT code, r²SCAN0 relaxation (8 atoms, 108 k-points, 8 steps): 5.6 min on 16 vCPUs (Intel Xeon)"}, {"method": "r²SCANh", "program": "our DFT code", "values": {"volume": 15.44, "a": 5.567, "b": 3.533, "c": 6.282}, "minus_measured": {"volume": 0.06, "a": -0.044, "b": 0.043, "c": 0.001}, "volume_above_measured_percent": 0.5, "vCPU_hours": 2.7, "longest_run": "Our DFT code, r²SCANh relaxation (8 atoms, 108 k-points, 5 steps): 5.4 min on 16 vCPUs (Intel Xeon)"}]}}